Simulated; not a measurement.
{"formula": "LuPt3", "space_group": "Pm-3m", "property": "cell", "units": {"volume": "Å³ per atom", "a": "Å"}, "notes": ["The measured volume is a single paper's, mostly at room temperature, and other papers' can differ from it by 1 or 2%.", "A calculated cell leaves out zero-point and thermal expansion, unless its method names them.", "The starting structure is a measured one from the Crystallography Open Database, with 4 atoms in the primitive cell.", "Each ground state has the lowest of a few collinear magnetic orders, which needn't be the real crystal's.", "A method without structure_from relaxed the crystal itself. Its time sums all of its runs on this crystal, with any search of magnetic orders. A method with structure_from starts from that ground state, whose runs its time leaves out, and so does one with relaxed_again_from, which then relaxes the crystal by its own method. Runs on elements and free atoms, which many crystals share, are mostly left out too. Machines differ, so like runs' times can differ severalfold. K-points are counted before symmetry."], "measured": [{"quantity": "volume", "value": 16.33, "conditions": "at an unlisted temperature", "source": "Erdmann and Keller, Journal of Solid State Chemistry 7, 40, 1973; COD 1523563"}, {"quantity": "a", "value": 4.027, "conditions": "at an unlisted temperature", "source": "Erdmann and Keller, Journal of Solid State Chemistry 7, 40, 1973; COD 1523563"}], "calculated": {"learned potentials": [{"method": "MACE-MPA-0 (a learned potential that was trained on PBE), at its own relaxed structure and not DFT's", "program": "UPET 0.3.1; MACE 0.3.16; ASE 3.30", "calculation": "a look by learned potentials", "values": {"volume": 17.07}, "minus_measured": {"volume": 0.74}, "vCPU_hours": 0.24, "longest_run": "The learned potentials MACE-MPA-0, PET-MAD, PET-OMat and PET-OMATPES, relaxation in each (16 atoms): 33 s on 4 vCPUs (AMD EPYC)", "time_is_shared_with": ["PET-MAD", "PET-OMATPES", "PET-OMat"]}, {"method": "PET-MAD (a learned potential that was trained on r²SCAN), at its own relaxed structure and not DFT's", "program": "UPET 0.3.1; MACE 0.3.16; ASE 3.30", "calculation": "a look by learned potentials", "values": {"volume": 16.74}, "minus_measured": {"volume": 0.41}, "vCPU_hours": 0.24, "longest_run": "The learned potentials MACE-MPA-0, PET-MAD, PET-OMat and PET-OMATPES, relaxation in each (16 atoms): 33 s on 4 vCPUs (AMD EPYC)", "time_is_shared_with": ["PET-OMATPES", "PET-OMat", "MACE-MPA-0"]}, {"method": "PET-OMat (a learned potential that was trained on PBE), at its own relaxed structure and not DFT's", "program": "UPET 0.3.1; MACE 0.3.16; ASE 3.30", "calculation": "a look by learned potentials", "values": {"volume": 16.87}, "minus_measured": {"volume": 0.54}, "vCPU_hours": 0.24, "longest_run": "The learned potentials MACE-MPA-0, PET-MAD, PET-OMat and PET-OMATPES, relaxation in each (16 atoms): 33 s on 4 vCPUs (AMD EPYC)", "time_is_shared_with": ["PET-MAD", "PET-OMATPES", "MACE-MPA-0"]}, {"method": "PET-OMATPES (a learned potential that was trained on r²SCAN), at its own relaxed structure and not DFT's", "program": "UPET 0.3.1; MACE 0.3.16; ASE 3.30", "calculation": "a look by learned potentials", "values": {"volume": 16.57}, "minus_measured": {"volume": 0.24}, "vCPU_hours": 0.24, "longest_run": "The learned potentials MACE-MPA-0, PET-MAD, PET-OMat and PET-OMATPES, relaxation in each (16 atoms): 33 s on 4 vCPUs (AMD EPYC)", "time_is_shared_with": ["PET-MAD", "PET-OMat", "MACE-MPA-0"]}], "the local density approximation": [{"method": "LDA", "program": "our DFT code", "values": {"volume": 15.91, "a": 3.992}, "minus_measured": {"volume": -0.42, "a": -0.035}, "volume_above_measured_percent": -2.6, "magnetic_order": "none", "vCPU_hours": 0.036, "longest_run": "Our DFT code, LDA relaxation (4 atoms, 3,456 k-points, 5 steps): 8 s on 4 vCPUs (AMD EPYC)"}], "GGAs": [{"method": "AM05", "program": "VASP 6.6.1", "values": {"volume": 16.24, "a": 4.02}, "minus_measured": {"volume": -0.09, "a": -0.007}, "volume_above_measured_percent": -0.5, "magnetic_order": "none"}, {"method": "BLYP", "program": "our DFT code", "values": {"volume": 18.05, "a": 4.164}, "minus_measured": {"volume": 1.72, "a": 0.137}, "volume_above_measured_percent": 10.6, "magnetic_order": "none", "vCPU_hours": 0.039, "longest_run": "Our DFT code, BLYP relaxation (4 atoms, 2,916 k-points, 5 steps): 8 s on 4 vCPUs (AMD EPYC)"}, {"method": "PBE", "program": "VASP 6.6.1", "values": {"volume": 17.07, "a": 4.087}, "minus_measured": {"volume": 0.74, "a": 0.06}, "volume_above_measured_percent": 4.5, "magnetic_order": "none"}, {"method": "PBE", "program": "our DFT code", "values": {"volume": 17.03, "a": 4.084}, "minus_measured": {"volume": 0.7, "a": 0.057}, "volume_above_measured_percent": 4.3, "magnetic_order": "none", "vCPU_hours": 0.04, "longest_run": "Our DFT code, PBE relaxation (4 atoms, 3,456 k-points, 5 steps): 9 s on 4 vCPUs (AMD EPYC)"}, {"method": "PBEsol", "program": "our DFT code", "values": {"volume": 16.29, "a": 4.024}, "minus_measured": {"volume": -0.04, "a": -0.003}, "volume_above_measured_percent": -0.2, "magnetic_order": "none", "vCPU_hours": 0.051, "longest_run": "Our DFT code, PBEsol relaxation (4 atoms, 3,456 k-points, 5 steps): 12 s on 4 vCPUs (Intel Xeon)"}, {"method": "PBEsol", "program": "VASP 6.6.1", "values": {"volume": 16.33, "a": 4.027}, "minus_measured": {"volume": 0.0, "a": 0.0}, "volume_above_measured_percent": 0.0, "magnetic_order": "none"}, {"method": "revPBE", "program": "our DFT code", "values": {"volume": 17.3, "a": 4.106}, "minus_measured": {"volume": 0.97, "a": 0.079}, "volume_above_measured_percent": 6.0, "magnetic_order": "none", "vCPU_hours": 0.038, "longest_run": "Our DFT code, revPBE relaxation (4 atoms, 3,456 k-points, 5 steps): 9 s on 4 vCPUs (AMD EPYC)"}, {"method": "RPBE", "program": "our DFT code", "values": {"volume": 17.41, "a": 4.115}, "minus_measured": {"volume": 1.08, "a": 0.088}, "volume_above_measured_percent": 6.7, "magnetic_order": "none", "vCPU_hours": 0.04, "longest_run": "Our DFT code, RPBE relaxation (4 atoms, 3,456 k-points, 4 steps): 8 s on 4 vCPUs (AMD EPYC)"}], "GGAs with dispersion forces": [{"method": "BEEF-vdW", "program": "VASP 6.6.1", "values": {"volume": 17.39, "a": 4.112}, "minus_measured": {"volume": 1.06, "a": 0.085}, "volume_above_measured_percent": 6.5, "magnetic_order": "none"}, {"method": "optB86b-vdW", "program": "VASP 6.6.1", "values": {"volume": 16.66, "a": 4.054}, "minus_measured": {"volume": 0.33, "a": 0.027}, "volume_above_measured_percent": 2.0, "magnetic_order": "none"}, {"method": "optB88-vdW", "program": "VASP 6.6.1", "values": {"volume": 17.04, "a": 4.085}, "minus_measured": {"volume": 0.71, "a": 0.058}, "volume_above_measured_percent": 4.4, "magnetic_order": "none"}, {"method": "PBE+D3", "program": "our DFT code", "values": {"volume": 16.44, "a": 4.036}, "minus_measured": {"volume": 0.11, "a": 0.009}, "volume_above_measured_percent": 0.7, "magnetic_order": "none", "vCPU_hours": 0.072, "longest_run": "Our DFT code, PBE+D3 relaxation (4 atoms, 3,456 k-points, 5 steps): 30 s on 4 vCPUs (Intel Xeon)"}, {"method": "rev-vdW-DF2", "program": "VASP 6.6.1", "values": {"volume": 16.71, "a": 4.059}, "minus_measured": {"volume": 0.38, "a": 0.032}, "volume_above_measured_percent": 2.4, "magnetic_order": "none"}, {"method": "revPBE+D3", "program": "our DFT code", "values": {"volume": 16.19, "a": 4.015}, "minus_measured": {"volume": -0.14, "a": -0.012}, "volume_above_measured_percent": -0.9, "magnetic_order": "none", "vCPU_hours": 0.041, "longest_run": "Our DFT code, revPBE+D3 single point with band energies (4 atoms, 686 k-points, bands at 140 k-points): 9 s on 4 vCPUs (Intel Xeon)"}, {"method": "rVV10", "program": "VASP 6.6.1", "values": {"volume": 17.57, "a": 4.127}, "minus_measured": {"volume": 1.24, "a": 0.1}, "volume_above_measured_percent": 7.6, "magnetic_order": "none"}, {"method": "vdW-DF-cx", "program": "VASP 6.6.1", "values": {"volume": 16.4, "a": 4.033}, "minus_measured": {"volume": 0.07, "a": 0.006}, "volume_above_measured_percent": 0.5, "magnetic_order": "none"}, {"method": "vdW-DF2", "program": "VASP 6.6.1", "values": {"volume": 18.79, "a": 4.22}, "minus_measured": {"volume": 2.46, "a": 0.193}, "volume_above_measured_percent": 15.1, "magnetic_order": "none"}, {"method": "vdW-DF3-opt2", "program": "VASP 6.6.1", "values": {"volume": 16.66, "a": 4.054}, "minus_measured": {"volume": 0.33, "a": 0.027}, "volume_above_measured_percent": 2.0, "magnetic_order": "none"}], "meta-GGAs": [{"method": "LAK", "program": "VASP 6.6.1", "values": {"volume": 17.42, "a": 4.115}, "minus_measured": {"volume": 1.09, "a": 0.088}, "volume_above_measured_percent": 6.7, "magnetic_order": "none"}, {"method": "MS2", "program": "VASP 6.6.1", "values": {"volume": 16.24, "a": 4.02}, "minus_measured": {"volume": -0.09, "a": -0.007}, "volume_above_measured_percent": -0.5, "magnetic_order": "none"}, {"method": "OFR2", "program": "VASP 6.6.1", "values": {"volume": 16.4, "a": 4.033}, "minus_measured": {"volume": 0.07, "a": 0.006}, "volume_above_measured_percent": 0.4, "magnetic_order": "none"}, {"method": "r²SCAN", "program": "our DFT code", "values": {"volume": 16.63, "a": 4.052}, "minus_measured": {"volume": 0.3, "a": 0.025}, "volume_above_measured_percent": 1.9, "magnetic_order": "none", "vCPU_hours": 0.067, "longest_run": "Our DFT code, r²SCAN relaxation (4 atoms, 9×9×9 k-mesh, 5 steps): 15 s on 4 vCPUs (Intel Xeon)"}, {"method": "r²SCAN", "program": "VASP 6.6.1", "values": {"volume": 16.68, "a": 4.056}, "minus_measured": {"volume": 0.35, "a": 0.029}, "volume_above_measured_percent": 2.2, "magnetic_order": "none"}, {"method": "r²SCAN", "program": "ABINIT 10.8.3", "values": {"volume": 16.83, "a": 4.068}, "minus_measured": {"volume": 0.5, "a": 0.041}, "volume_above_measured_percent": 3.1, "magnetic_order": "none"}, {"method": "r²SCAN+D3", "program": "our DFT code", "values": {"volume": 16.37, "a": 4.031}, "minus_measured": {"volume": 0.04, "a": 0.004}, "volume_above_measured_percent": 0.3, "magnetic_order": "none", "vCPU_hours": 0.058, "longest_run": "Our DFT code, r²SCAN+D3 relaxation (4 atoms, 3,456 k-points, 5 steps): 18 s on 4 vCPUs (Intel Xeon)"}, {"method": "r²SCAN+D4", "program": "our DFT code", "values": {"volume": 16.49, "a": 4.04}, "minus_measured": {"volume": 0.16, "a": 0.013}, "volume_above_measured_percent": 1.0, "magnetic_order": "none", "vCPU_hours": 0.052, "longest_run": "Our DFT code, r²SCAN+D4 relaxation (4 atoms, 3,456 k-points, 5 steps): 13 s on 4 vCPUs (AMD EPYC)"}, {"method": "r²SCAN+rVV10", "program": "our DFT code", "values": {"volume": 16.41, "a": 4.034}, "minus_measured": {"volume": 0.08, "a": 0.007}, "volume_above_measured_percent": 0.5, "magnetic_order": "none", "vCPU_hours": 0.076, "longest_run": "Our DFT code, r²SCAN+rVV10 single point with band energies (4 atoms, 686 k-points, bands at 140 k-points): 10 s on 4 vCPUs (Intel Xeon)"}, {"method": "SCAN", "program": "VASP 6.6.1", "values": {"volume": 16.21, "a": 4.018}, "minus_measured": {"volume": -0.12, "a": -0.009}, "volume_above_measured_percent": -0.7, "magnetic_order": "none"}], "hybrid functionals": [{"method": "B3LYP", "program": "our DFT code", "values": {"volume": 17.54, "a": 4.124}, "minus_measured": {"volume": 1.21, "a": 0.097}, "volume_above_measured_percent": 7.4, "magnetic_order": "none", "vCPU_hours": 3.3, "longest_run": "Our DFT code, B3LYP relaxation (4 atoms, 500 k-points, spin-polarised, 6 steps): 4.3 min on 16 vCPUs (AMD EPYC)"}, {"method": "HSE06", "program": "our DFT code", "values": {"volume": 16.62, "a": 4.051}, "minus_measured": {"volume": 0.29, "a": 0.024}, "volume_above_measured_percent": 1.8, "magnetic_order": "ferromagnetic", "vCPU_hours": 2.6, "longest_run": "Our DFT code, HSE06 relaxation (4 atoms, 500 k-points, spin-polarised, 4 steps): 3.5 min on 16 vCPUs (AMD EPYC)"}, {"method": "HSE06", "program": "VASP 6.6.1", "values": {"volume": 16.71, "a": 4.058}, "minus_measured": {"volume": 0.38, "a": 0.031}, "volume_above_measured_percent": 2.3, "magnetic_order": "ferromagnetic, too faint to trust"}, {"method": "HSE06+D3", "program": "our DFT code", "values": {"volume": 15.85, "a": 3.987}, "minus_measured": {"volume": -0.48, "a": -0.04}, "volume_above_measured_percent": -2.9, "magnetic_order": "ferromagnetic, too faint to trust", "vCPU_hours": 2.7, "longest_run": "Our DFT code, HSE06+D3 relaxation (4 atoms, 500 k-points, 5 steps): 3.5 min on 16 vCPUs (Intel Xeon)"}, {"method": "HSEsol", "program": "our DFT code", "values": {"volume": 16.15, "a": 4.012}, "minus_measured": {"volume": -0.18, "a": -0.015}, "volume_above_measured_percent": -1.1, "magnetic_order": "ferromagnetic, too faint to trust", "vCPU_hours": 2.8, "longest_run": "Our DFT code, HSEsol relaxation (4 atoms, 500 k-points, spin-polarised, 5 steps): 4.7 min on 16 vCPUs (AMD EPYC)"}, {"method": "PBE0", "program": "our DFT code", "values": {"volume": 16.6, "a": 4.049}, "minus_measured": {"volume": 0.27, "a": 0.022}, "volume_above_measured_percent": 1.7, "magnetic_order": "ferromagnetic, too faint to trust", "vCPU_hours": 2.8, "longest_run": "Our DFT code, PBE0 relaxation (4 atoms, 500 k-points, spin-polarised, 4 steps): 3.3 min on 16 vCPUs (AMD EPYC)"}, {"method": "r²SCAN0", "program": "our DFT code", "values": {"volume": 16.4, "a": 4.033}, "minus_measured": {"volume": 0.07, "a": 0.006}, "volume_above_measured_percent": 0.4, "magnetic_order": "ferromagnetic, too faint to trust", "vCPU_hours": 3.8, "longest_run": "Our DFT code, r²SCAN0 relaxation (4 atoms, 500 k-points, spin-polarised, 5 steps): 6.1 min on 16 vCPUs (Intel Xeon)"}, {"method": "r²SCANh", "program": "our DFT code", "values": {"volume": 16.52, "a": 4.043}, "minus_measured": {"volume": 0.19, "a": 0.016}, "volume_above_measured_percent": 1.2, "magnetic_order": "ferromagnetic, too faint to trust", "vCPU_hours": 2.5, "longest_run": "Our DFT code, r²SCANh relaxation (4 atoms, 500 k-points, spin-polarised, 4 steps): 3.9 min on 16 vCPUs (Intel Xeon)"}]}, "without_a_value": [{"methods": ["revTPSS in VASP"], "why": "Our set-up doesn't run it."}, {"methods": ["r²SCAN-L in VASP"], "why": "Our set-up doesn't run it."}]}